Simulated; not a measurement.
{"formula": "Dy2O3", "space_group": "Ia-3", "property": "permittivity and refractive index", "units": {}, "notes": ["An index that is measured with visible or near-infrared light lies above its long-wavelength limit, and the more so the nearer the light is to the gap.", "The starting structure is a calculated one from the Materials Project, with 40 atoms in the primitive cell.", "Our PAW files hold the 4f electrons of Dy in the core, as those of a trivalent ion, so its 4f moments and levels are left out unless a method treats that shell by name.", "A method without structure_from relaxed the crystal itself. Its time sums all of its runs on this crystal, with any search of magnetic orders. A method with structure_from starts from that ground state, whose runs its time leaves out, and so does one with relaxed_again_from, which then relaxes the crystal by its own method. Runs on elements and free atoms, which many crystals share, are mostly left out too. Machines differ, so like runs' times can differ severalfold. K-points are counted before symmetry."], "measured": [{"quantity": "refractive index", "value": 1.976, "conditions": "for light of 589.3 nm, by a small-prism technique, on a single-crystal fibre", "source": "Medenbach et al., Journal of Optics A: Pure and Applied Optics, 2001"}], "calculated": {"hybrid functionals": [{"method": "r²SCAN with independent particles and HSE06's gap, at 589 nm", "program": "dft", "structure_from": "r²SCAN", "calculation": "an absorption spectrum", "values": {"refractive index": 1.93}, "minus_measured": {"refractive index": -0.05}, "vCPU_hours": 0.92, "longest_run": "HSE06 single point with band energies (40 atoms, 2×2×2 k-mesh, bands at 2 k-points): 1.9 min on 16 vCPUs (AMD EPYC)", "time_is_shared_with": ["r²SCAN with independent particles and HSE06's gap, at long wavelengths"]}, {"method": "r²SCAN with independent particles and HSE06's gap, at long wavelengths", "program": "dft", "structure_from": "r²SCAN", "calculation": "an absorption spectrum", "qualified_as": {"refractive index": "not at the measured wavelength"}, "values": {"refractive index": 1.9}, "vCPU_hours": 0.92, "longest_run": "HSE06 single point with band energies (40 atoms, 2×2×2 k-mesh, bands at 2 k-points): 1.9 min on 16 vCPUs (AMD EPYC)", "time_is_shared_with": ["r²SCAN with independent particles and HSE06's gap, at 589 nm"]}]}}